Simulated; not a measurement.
{"formula": "AgI", "space_group": "P6_3mc", "property": "formation and cohesive energy", "units": {"formation energy": "eV per atom", "cohesive energy": "eV per atom"}, "notes": ["A measured enthalpy of formation is usually for about 298 K, and from the elements in their standard states. It includes zero-point motion and the heat that the compound and its elements take up from 0 K, which a calculated formation energy leaves out.", "The measured volume is a single paper's, mostly at room temperature, and other papers' can differ from it by 1 or 2%.", "The starting structure is a measured one from the Crystallography Open Database, with 4 atoms in the primitive cell.", "A method without structure_from relaxed the crystal itself. Its time sums all of its runs on this crystal, with any search of magnetic orders. A method with structure_from starts from that ground state, whose runs its time leaves out, and so does one with relaxed_again_from, which then relaxes the crystal by its own method. Runs on elements and free atoms, which many crystals share, are mostly left out too. Machines differ, so like runs' times can differ severalfold. K-points are counted before symmetry."], "measured": [{"quantity": "enthalpy of formation", "value": -0.32, "conditions": "at 298 K, from a thermochemical table, taken here to be of the form with space group P6_3mc", "source": "quoted by the CRC Handbook of Chemistry and Physics, 2000"}, {"quantity": "cohesive energy", "value": 2.35, "conditions": "as an enthalpy, which we made from the first enthalpy of formation above and the elements' measured enthalpies of atomisation at 298 K", "source": "for the elements, Cox et al., CODATA Key Values for Thermodynamics, 1989", "remark": "Vibrations, and the free atoms' spin–orbit coupling, usually put such a value below the cohesive energy that is calculated without them, most of all with light or with heavy elements."}], "calculated": {"the local density approximation": [{"method": "LDA", "program": "our DFT code", "notes": ["Its PAW files were made for PBE, and in tests two programs' LDA formation energies typically differed by 0.01 eV per atom, and by 0.02 in oxides."], "values": {"formation energy": -0.15}, "minus_measured": {"formation energy": 0.17}, "volume_above_measured_percent": -6.7, "vCPU_hours": 0.046, "longest_run": "Our DFT code, LDA single point (4 atoms, 75 k-points, spin-polarised, light settings): 7 s on 4 vCPUs (Intel Xeon)"}], "GGAs": [{"method": "AM05", "program": "VASP 6.6.1", "values": {"formation energy": -0.203}, "minus_measured": {"formation energy": 0.117}, "volume_above_measured_percent": 0.2}, {"method": "BLYP", "program": "our DFT code", "values": {"formation energy": -0.35}, "minus_measured": {"formation energy": -0.03}, "volume_above_measured_percent": 15.6, "vCPU_hours": 0.049, "longest_run": "Our DFT code, BLYP relaxation (4 atoms, 320 k-points, 5 steps): 13 s on 4 vCPUs (AMD EPYC)"}, {"method": "PBE", "program": "VASP 6.6.1", "values": {"formation energy": -0.27}, "minus_measured": {"formation energy": 0.05}, "volume_above_measured_percent": 6.1}, {"method": "PBE", "program": "our DFT code", "values": {"formation energy": -0.273}, "minus_measured": {"formation energy": 0.047}, "volume_above_measured_percent": 6.2, "vCPU_hours": 0.047, "longest_run": "Our DFT code, PBE single point (4 atoms, 75 k-points, spin-polarised): 9 s on 4 vCPUs (Intel Xeon)"}, {"method": "PBEsol", "program": "our DFT code", "values": {"formation energy": -0.193}, "minus_measured": {"formation energy": 0.127}, "volume_above_measured_percent": -2.1, "vCPU_hours": 0.056, "longest_run": "Our DFT code, PBEsol single point with band energies (4 atoms, 75 k-points, bands at 60 k-points): 12 s on 4 vCPUs (Intel Xeon)"}, {"method": "PBEsol", "program": "VASP 6.6.1", "values": {"formation energy": -0.193}, "minus_measured": {"formation energy": 0.127}, "volume_above_measured_percent": -1.9}, {"method": "revPBE", "program": "our DFT code", "values": {"formation energy": -0.294}, "minus_measured": {"formation energy": 0.026}, "volume_above_measured_percent": 12.0, "vCPU_hours": 0.048, "longest_run": "Our DFT code, revPBE relaxation (4 atoms, 320 k-points, 5 steps): 13 s on 4 vCPUs (AMD EPYC)"}, {"method": "RPBE", "program": "our DFT code", "values": {"formation energy": -0.311}, "minus_measured": {"formation energy": 0.009}, "volume_above_measured_percent": 14.3, "vCPU_hours": 0.046, "longest_run": "Our DFT code, RPBE relaxation (4 atoms, 75 k-points, 8 steps): 10 s on 4 vCPUs (AMD EPYC)"}], "GGAs with dispersion forces": [{"method": "BEEF-vdW", "program": "VASP 6.6.1", "values": {"formation energy": -0.285}, "minus_measured": {"formation energy": 0.035}, "volume_above_measured_percent": 11.9}, {"method": "optB86b-vdW", "program": "VASP 6.6.1", "values": {"formation energy": -0.163}, "minus_measured": {"formation energy": 0.157}, "volume_above_measured_percent": 1.7}, {"method": "optB88-vdW", "program": "VASP 6.6.1", "values": {"formation energy": -0.201}, "minus_measured": {"formation energy": 0.119}, "volume_above_measured_percent": 3.9}, {"method": "PBE+D3", "program": "our DFT code", "values": {"formation energy": -0.149}, "minus_measured": {"formation energy": 0.171}, "volume_above_measured_percent": 0.2, "vCPU_hours": 0.04, "longest_run": "Our DFT code, PBE+D3 relaxation (4 atoms, 75 k-points, 9 steps): 8 s on 4 vCPUs (AMD EPYC)"}, {"method": "rev-vdW-DF2", "program": "VASP 6.6.1", "values": {"formation energy": -0.183}, "minus_measured": {"formation energy": 0.137}, "volume_above_measured_percent": 2.1}, {"method": "revPBE+D3", "program": "our DFT code", "values": {"formation energy": -0.071}, "minus_measured": {"formation energy": 0.249}, "volume_above_measured_percent": -0.9, "vCPU_hours": 0.042, "longest_run": "Our DFT code, revPBE+D3 relaxation (4 atoms, 75 k-points, 9 steps): 9 s on 4 vCPUs (AMD EPYC)"}, {"method": "rVV10", "program": "VASP 6.6.1", "values": {"formation energy": -0.188}, "minus_measured": {"formation energy": 0.132}, "volume_above_measured_percent": 5.5}, {"method": "vdW-DF-cx", "program": "VASP 6.6.1", "values": {"formation energy": -0.137}, "minus_measured": {"formation energy": 0.183}, "volume_above_measured_percent": -0.2}, {"method": "vdW-DF2", "program": "VASP 6.6.1", "values": {"formation energy": -0.315}, "minus_measured": {"formation energy": 0.005}, "volume_above_measured_percent": 17.2}, {"method": "vdW-DF3-opt2", "program": "VASP 6.6.1", "values": {"formation energy": -0.174}, "minus_measured": {"formation energy": 0.146}, "volume_above_measured_percent": 1.4}], "meta-GGAs": [{"method": "LAK", "program": "VASP 6.6.1", "values": {"formation energy": -0.424}, "minus_measured": {"formation energy": -0.104}, "volume_above_measured_percent": 11.5}, {"method": "MS2", "program": "VASP 6.6.1", "values": {"formation energy": -0.148}, "minus_measured": {"formation energy": 0.172}, "volume_above_measured_percent": 0.8}, {"method": "OFR2", "program": "VASP 6.6.1", "notes": ["In our tests this functional took one or more elements, which it isn't run on, to energies that seem too low by over 0.1 eV per atom. A compound could do the same."], "values": {"formation energy": -0.231}, "minus_measured": {"formation energy": 0.089}, "volume_above_measured_percent": -0.8}, {"method": "revTPSS", "program": "VASP 6.6.1", "notes": ["In our tests this functional took one or more elements, which it isn't run on, to energies that seem too low by over 0.1 eV per atom. A compound could do the same."], "values": {"formation energy": -0.108}, "minus_measured": {"formation energy": 0.212}, "volume_above_measured_percent": 2.9}, {"method": "r²SCAN", "program": "our DFT code", "values": {"formation energy": -0.308, "cohesive energy": 2.37}, "minus_measured": {"formation energy": 0.012, "cohesive energy": 0.02}, "volume_above_measured_percent": 3.7, "vCPU_hours": 0.061, "longest_run": "Our DFT code, r²SCAN relaxation (4 atoms, 320 k-points, 4 steps): 15 s on 4 vCPUs (AMD EPYC)"}, {"method": "r²SCAN", "program": "VASP 6.6.1", "values": {"formation energy": -0.309, "cohesive energy": 2.37}, "minus_measured": {"formation energy": 0.011, "cohesive energy": 0.02}, "volume_above_measured_percent": 3.6}, {"method": "r²SCAN", "program": "ABINIT 10.8.3", "values": {"formation energy": -0.297}, "minus_measured": {"formation energy": 0.023}, "volume_above_measured_percent": 4.3}, {"method": "r²SCAN+D3", "program": "our DFT code", "values": {"formation energy": -0.253}, "minus_measured": {"formation energy": 0.067}, "volume_above_measured_percent": 1.3, "vCPU_hours": 0.05, "longest_run": "Our DFT code, r²SCAN+D3 relaxation (4 atoms, 75 k-points, 9 steps): 15 s on 4 vCPUs (AMD EPYC)"}, {"method": "r²SCAN+D4", "program": "our DFT code", "values": {"formation energy": -0.277}, "minus_measured": {"formation energy": 0.043}, "volume_above_measured_percent": 1.9, "vCPU_hours": 0.056, "longest_run": "Our DFT code, r²SCAN+D4 relaxation (4 atoms, 75 k-points, 9 steps): 15 s on 4 vCPUs (AMD EPYC)"}, {"method": "r²SCAN+rVV10", "program": "our DFT code", "values": {"formation energy": -0.247, "cohesive energy": 2.56}, "minus_measured": {"formation energy": 0.073, "cohesive energy": 0.21}, "volume_above_measured_percent": 0.9, "vCPU_hours": 0.12, "longest_run": "Our DFT code, r²SCAN+rVV10 relaxation (4 atoms, 75 k-points, 9 steps): 53 s on 4 vCPUs (Intel Xeon)"}, {"method": "r²SCAN-L", "program": "VASP 6.6.1", "notes": ["In our tests this functional took one or more elements, which it isn't run on, to energies that seem too low by over 0.1 eV per atom. A compound could do the same."], "values": {"formation energy": -0.281}, "minus_measured": {"formation energy": 0.039}, "volume_above_measured_percent": 5.3}, {"method": "SCAN", "program": "VASP 6.6.1", "values": {"formation energy": -0.243}, "minus_measured": {"formation energy": 0.077}, "volume_above_measured_percent": 1.9}, {"method": "r²SCAN+rVV10, corrected for spin–orbit coupling", "program": "our DFT code", "structure_from": "r²SCAN+rVV10", "spin_orbit_shift_from": {"formation energy": "r²SCAN+rVV10+SOC in our DFT code"}, "values": {"formation energy": -0.232}, "minus_measured": {"formation energy": 0.088}, "vCPU_hours": 0.13, "longest_run": "Our DFT code, r²SCAN+rVV10+SOC single point with band energies (4 atoms, 75 k-points, bands at 7 k-points): 41 s on 4 vCPUs (Intel Xeon Platinum 8259CL)"}, {"method": "r²SCAN, corrected for spin–orbit coupling", "program": "our DFT code", "structure_from": "r²SCAN", "spin_orbit_shift_from": {"formation energy": "r²SCAN+SOC in our DFT code"}, "values": {"formation energy": -0.294}, "minus_measured": {"formation energy": 0.026}, "vCPU_hours": 0.12, "longest_run": "Our DFT code, r²SCAN+SOC single point with band energies (4 atoms, 75 k-points, with a search for the band edges over many further k-points): 23 s on 16 vCPUs (AMD EPYC)"}], "hybrid functionals": [{"method": "B3LYP", "program": "our DFT code", "values": {"formation energy": -0.471}, "minus_measured": {"formation energy": -0.151}, "volume_above_measured_percent": 13.0, "vCPU_hours": 0.24, "longest_run": "Our DFT code, B3LYP relaxation (4 atoms, 48 k-points, 5 steps): 31 s on 16 vCPUs (AMD EPYC)"}, {"method": "HSE06", "program": "our DFT code", "values": {"formation energy": -0.423}, "minus_measured": {"formation energy": -0.103}, "volume_above_measured_percent": 5.9, "vCPU_hours": 0.34, "longest_run": "Our DFT code, HSE06 relaxation (4 atoms, 48 k-points, 4 steps): 32 s on 16 vCPUs (AMD EPYC)"}, {"method": "HSE06", "program": "VASP 6.6.1", "values": {"formation energy": -0.421}, "minus_measured": {"formation energy": -0.101}, "volume_above_measured_percent": 5.7}, {"method": "HSE06+D3", "program": "our DFT code", "values": {"formation energy": -0.271}, "minus_measured": {"formation energy": 0.049}, "volume_above_measured_percent": -1.5, "vCPU_hours": 0.47, "longest_run": "Our DFT code, HSE06+D3 relaxation (4 atoms, 48 k-points, 4 steps): 72 s on 16 vCPUs (AMD EPYC)"}, {"method": "HSEsol", "program": "our DFT code", "values": {"formation energy": -0.364}, "minus_measured": {"formation energy": -0.044}, "volume_above_measured_percent": -0.3, "vCPU_hours": 0.27, "longest_run": "Our DFT code, HSEsol relaxation (4 atoms, 48 k-points, 4 steps): 37 s on 16 vCPUs (Intel Xeon)"}, {"method": "PBE0", "program": "our DFT code", "values": {"formation energy": -0.433}, "minus_measured": {"formation energy": -0.113}, "volume_above_measured_percent": 5.6, "vCPU_hours": 0.28, "longest_run": "Our DFT code, PBE0 relaxation (4 atoms, 48 k-points, 4 steps): 41 s on 16 vCPUs (AMD EPYC)"}, {"method": "r²SCAN0", "program": "our DFT code", "values": {"formation energy": -0.463}, "minus_measured": {"formation energy": -0.143}, "volume_above_measured_percent": 4.4, "vCPU_hours": 0.21, "longest_run": "Our DFT code, r²SCAN0 relaxation (4 atoms, 48 k-points, 4 steps): 26 s on 16 vCPUs (AMD EPYC)"}, {"method": "r²SCANh", "program": "our DFT code", "values": {"formation energy": -0.374}, "minus_measured": {"formation energy": -0.054}, "volume_above_measured_percent": 4.2, "vCPU_hours": 0.17, "longest_run": "Our DFT code, r²SCANh relaxation (4 atoms, 48 k-points, 3 steps): 19 s on 16 vCPUs (AMD EPYC)"}, {"method": "HSE06, corrected for spin–orbit coupling", "program": "our DFT code", "structure_from": "HSE06", "spin_orbit_shift_from": {"formation energy": "r²SCAN+SOC in our DFT code"}, "values": {"formation energy": -0.408}, "minus_measured": {"formation energy": -0.088}, "vCPU_hours": 0.2, "longest_run": "Our DFT code, HSE06+SOC single point (4 atoms, 48 k-points): 26 s on 16 vCPUs (AMD EPYC)"}]}}